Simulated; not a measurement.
{"formula": "RbTiO(AsO4)", "space_group": "Pna2_1", "property": "permittivity and refractive index", "units": {}, "notes": ["The starting structure is a measured one from the Crystallography Open Database, with 64 atoms in the primitive cell.", "A method without structure_from relaxed the crystal itself. Its time sums all of its runs on this crystal, with any search of magnetic orders. A method with structure_from starts from that ground state, whose runs its time leaves out, and so does one with relaxed_again_from, which then relaxes the crystal by its own method. Runs on elements and free atoms, which many crystals share, are mostly left out too. Machines differ, so like runs' times can differ severalfold. K-points are counted before symmetry."], "notes_on_several_methods": [{"methods": ["B3LYP, of the electrons alone, at long wavelengths", "HSE06+D3, of the electrons alone, at long wavelengths", "HSE06, of the electrons alone, at long wavelengths", "HSEsol, of the electrons alone, at long wavelengths", "PBE0, of the electrons alone, at long wavelengths", "r²SCAN0, of the electrons alone, at long wavelengths", "r²SCANh, of the electrons alone, at long wavelengths"], "note": "The force constants come from a coarser k-mesh than usual, and are corrected by the change that r²SCAN shows between the two."}], "measured": [{"quantity": "birefringence", "value": 0.0782, "conditions": "for light of 1,064 nm", "source": "quoted by Zhou et al., Light: Science & Applications, 2023"}], "calculated": {"the local density approximation": [{"method": "LDA, of the electrons alone, at long wavelengths", "program": "dft", "structure_from": "LDA", "calculation": "the dielectric response", "qualified_as": {"birefringence": "in size; not at the measured wavelength"}, "values": {"birefringence": 0.132}, "vCPU_hours": 2.4, "longest_run": "LDA DFPT Γ-point phonons, permittivity and Born charges with their ground state (64 atoms, 12 k-points, further k-points of its own for the field's response): 9.0 min on 16 vCPUs (AMD EPYC)"}], "GGAs": [{"method": "BLYP, of the electrons alone, at long wavelengths", "program": "dft", "structure_from": "BLYP", "calculation": "the dielectric response", "qualified_as": {"birefringence": "in size; not at the measured wavelength"}, "caution": "Some of these results are doubtful; see the notes after them.", "values": {"birefringence": 0.0863}, "vCPU_hours": 2.4, "longest_run": "BLYP DFPT Γ-point phonons, permittivity and Born charges with their ground state (64 atoms, 8 k-points, further k-points of its own for the field's response): 9.0 min on 16 vCPUs (Intel Xeon)", "notes_on_the_results": {"notes": ["The k-mesh may be coarse for the vibrations. It wasn't refined further, since a small error in their forces would change the static permittivity by under 4%."]}}, {"method": "PBE, of the electrons alone, at long wavelengths", "program": "dft", "structure_from": "PBE", "calculation": "the dielectric response", "qualified_as": {"birefringence": "in size; not at the measured wavelength"}, "values": {"birefringence": 0.1}, "vCPU_hours": 20, "longest_run": "PBE DFPT Γ-point phonons, permittivity and Born charges with their ground state (64 atoms, 12 k-points, 48-point k-mesh for the field's response in a reduced basis): 77 min on 16 vCPUs (AMD EPYC)"}, {"method": "PBEsol, of the electrons alone, at long wavelengths", "program": "dft", "structure_from": "PBEsol", "calculation": "the dielectric response", "qualified_as": {"birefringence": "in size; not at the measured wavelength"}, "values": {"birefringence": 0.123}, "vCPU_hours": 5.9, "longest_run": "PBEsol DFPT Γ-point phonons, permittivity and Born charges with their ground state (64 atoms, 12 k-points, further k-points of its own for the field's response): 22 min on 16 vCPUs (Intel Xeon)"}, {"method": "revPBE, of the electrons alone, at long wavelengths", "program": "dft", "structure_from": "revPBE", "calculation": "the dielectric response", "qualified_as": {"birefringence": "in size; not at the measured wavelength"}, "caution": "Some of these results are doubtful; see the notes after them.", "values": {"birefringence": 0.0782}, "vCPU_hours": 1.6, "longest_run": "revPBE DFPT Γ-point phonons, permittivity and Born charges with their ground state (64 atoms, 8 k-points, further k-points of its own for the field's response): 6.1 min on 16 vCPUs (AMD EPYC)", "notes_on_the_results": {"notes": ["The k-mesh may be coarse for the vibrations. It wasn't refined further, since a small error in their forces would change the static permittivity by under 4%."]}}, {"method": "RPBE, of the electrons alone, at long wavelengths", "program": "dft", "structure_from": "RPBE", "calculation": "the dielectric response", "qualified_as": {"birefringence": "in size; not at the measured wavelength"}, "caution": "Some of these results are doubtful; see the notes after them.", "values": {"birefringence": 0.0707}, "vCPU_hours": 3.0, "longest_run": "RPBE DFPT Γ-point phonons, permittivity and Born charges with their ground state (64 atoms, 8 k-points, further k-points of its own for the field's response): 11 min on 16 vCPUs (Intel Xeon)", "notes_on_the_results": {"notes": ["The k-mesh may be coarse for the vibrations. It wasn't refined further, since a small error in their forces would change the static permittivity by under 4%."]}}], "GGAs with dispersion forces": [{"method": "PBE+D3, of the electrons alone, at long wavelengths", "program": "dft", "structure_from": "PBE+D3", "calculation": "the dielectric response", "qualified_as": {"birefringence": "in size; not at the measured wavelength"}, "values": {"birefringence": 0.119}, "vCPU_hours": 40, "longest_run": "PBE+D3 DFPT Γ-point phonons, permittivity and Born charges with their ground state (64 atoms, 12 k-points, 48-point k-mesh for the field's response in a reduced basis): 2.5 h on 16 vCPUs (Intel Xeon)"}, {"method": "revPBE+D3, of the electrons alone, at long wavelengths", "program": "dft", "structure_from": "revPBE+D3", "calculation": "the dielectric response", "qualified_as": {"birefringence": "in size; not at the measured wavelength"}, "values": {"birefringence": 0.12}, "vCPU_hours": 3.3, "longest_run": "revPBE+D3 DFPT Γ-point phonons, permittivity and Born charges with their ground state (64 atoms, 12 k-points, further k-points of its own for the field's response): 12 min on 16 vCPUs (Intel Xeon)"}], "meta-GGAs": [{"method": "r²SCAN+D3, of the electrons alone, at long wavelengths", "program": "dft", "structure_from": "r²SCAN+D3", "calculation": "the dielectric response", "qualified_as": {"birefringence": "in size; not at the measured wavelength"}, "values": {"birefringence": 0.112}, "vCPU_hours": 4.2, "longest_run": "r²SCAN+D3 DFPT Γ-point phonons, permittivity and Born charges with their ground state (64 atoms, 12 k-points, further k-points of its own for the field's response): 16 min on 16 vCPUs (Intel Xeon)"}, {"method": "r²SCAN, of the electrons alone, at long wavelengths", "program": "dft", "structure_from": "r²SCAN", "calculation": "the dielectric response", "qualified_as": {"birefringence": "in size; not at the measured wavelength"}, "values": {"birefringence": 0.107}, "vCPU_hours": 2.6, "longest_run": "r²SCAN DFPT Γ-point phonons, permittivity and Born charges with their ground state (64 atoms, 12 k-points, further k-points of its own for the field's response): 9.8 min on 16 vCPUs (AMD EPYC)"}, {"method": "r²SCAN, of the electrons alone, at long wavelengths", "program": "dft", "structure_from": "r²SCAN+rVV10", "calculation": "the dielectric response", "qualified_as": {"birefringence": "in size; not at the measured wavelength"}, "values": {"birefringence": 0.114}, "vCPU_hours": 7.7, "longest_run": "r²SCAN+rVV10 finite-difference Γ-point phonons with their ground state (64 atoms, 12 k-points): 27 min on 16 vCPUs (Intel Xeon)"}, {"method": "r²SCAN, of the electrons alone, at long wavelengths", "program": "dft", "structure_from": "r²SCAN+D4", "calculation": "the dielectric response", "qualified_as": {"birefringence": "in size; not at the measured wavelength"}, "values": {"birefringence": 0.111}, "vCPU_hours": 6.7, "longest_run": "r²SCAN+D4 finite-difference Γ-point phonons with their ground state (64 atoms, 12 k-points): 23 min on 16 vCPUs (Intel Xeon)"}], "hybrid functionals": [{"method": "B3LYP, of the electrons alone, at long wavelengths", "program": "dft", "structure_from": "B3LYP", "calculation": "the dielectric response", "qualified_as": {"birefringence": "in size; not at the measured wavelength"}, "values": {"birefringence": 0.068}, "vCPU_hours": 156, "longest_run": "B3LYP DFPT Γ-point phonons with their ground state (64 atoms, 4 k-points): 4.5 h on 32 vCPUs (Intel Xeon)"}, {"method": "HSE06+D3, of the electrons alone, at long wavelengths", "program": "dft", "structure_from": "HSE06+D3", "calculation": "the dielectric response", "qualified_as": {"birefringence": "in size; not at the measured wavelength"}, "values": {"birefringence": 0.0895}, "vCPU_hours": 41, "longest_run": "HSE06+D3 DFPT Γ-point phonons with their ground state (64 atoms, 4 k-points): 38 min on 32 vCPUs (AMD EPYC)"}, {"method": "HSE06, of the electrons alone, at long wavelengths", "program": "dft", "structure_from": "HSE06", "calculation": "the dielectric response", "qualified_as": {"birefringence": "in size; not at the measured wavelength"}, "values": {"birefringence": 0.0755}, "vCPU_hours": 60, "longest_run": "HSE06 DFPT Γ-point phonons with their ground state (64 atoms, 4 k-points): 78 min on 32 vCPUs (AMD EPYC)"}, {"method": "HSEsol, of the electrons alone, at long wavelengths", "program": "dft", "structure_from": "HSEsol", "calculation": "the dielectric response", "qualified_as": {"birefringence": "in size; not at the measured wavelength"}, "values": {"birefringence": 0.0887}, "vCPU_hours": 129, "longest_run": "HSEsol DFPT Γ-point phonons with their ground state (64 atoms, 4 k-points): 3.4 h on 32 vCPUs (AMD EPYC)"}, {"method": "PBE0, of the electrons alone, at long wavelengths", "program": "dft", "structure_from": "PBE0", "calculation": "the dielectric response", "qualified_as": {"birefringence": "in size; not at the measured wavelength"}, "values": {"birefringence": 0.0741}, "vCPU_hours": 187, "longest_run": "PBE0 DFPT Γ-point phonons with their ground state (64 atoms, 4 k-points): 5.3 h on 32 vCPUs (Intel Xeon)"}, {"method": "r²SCAN0, of the electrons alone, at long wavelengths", "program": "dft", "structure_from": "r²SCAN0", "calculation": "the dielectric response", "qualified_as": {"birefringence": "in size; not at the measured wavelength"}, "values": {"birefringence": 0.0787}, "vCPU_hours": 153, "longest_run": "r²SCAN0 DFPT Γ-point phonons with their ground state (64 atoms, 4 k-points): 4.4 h on 32 vCPUs (AMD EPYC)"}, {"method": "r²SCANh, of the electrons alone, at long wavelengths", "program": "dft", "structure_from": "r²SCANh", "calculation": "the dielectric response", "qualified_as": {"birefringence": "in size; not at the measured wavelength"}, "values": {"birefringence": 0.0916}, "vCPU_hours": 216, "longest_run": "r²SCANh DFPT Γ-point phonons with their ground state (64 atoms, 4 k-points): 6.3 h on 32 vCPUs (Intel Xeon)"}]}}